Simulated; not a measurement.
{"formula": "AgPd(IO3)3", "space_group": "P-1", "property": "cell", "units": {"volume": "Å³ per atom", "a": "Å", "b": "Å", "c": "Å", "α": "degrees", "β": "degrees", "γ": "degrees"}, "notes": ["The measured volume is a single paper's, mostly at room temperature, and other papers' can differ from it by 1 or 2%.", "A calculated cell leaves out zero-point and thermal expansion, unless its method names them.", "The starting structure is a measured one from the Crystallography Open Database, with 28 atoms in the primitive cell.", "The measured cell has been carried to the calculated one's setting, which needn't be its paper's.", "A method without structure_from relaxed the crystal itself. Its time sums all of its runs on this crystal, with any search of magnetic orders. A method with structure_from starts from that ground state, whose runs its time leaves out, and so does one with relaxed_again_from, which then relaxes the crystal by its own method. Runs on elements and free atoms, which many crystals share, are mostly left out too. Machines differ, so like runs' times can differ severalfold. K-points are counted before symmetry."], "caution": "Some of these results are doubtful; see the notes after them.", "measured": [{"quantity": "volume", "value": 15.61, "conditions": "at 173 K", "source": "Sun et al., Inorganic Chemistry, 2010; COD 4316839"}, {"quantity": "a", "value": 7.315, "conditions": "at 173 K", "source": "Sun et al., Inorganic Chemistry, 2010; COD 4316839"}, {"quantity": "b", "value": 7.991, "conditions": "at 173 K", "source": "Sun et al., Inorganic Chemistry, 2010; COD 4316839"}, {"quantity": "c", "value": 8.575, "conditions": "at 173 K", "source": "Sun et al., Inorganic Chemistry, 2010; COD 4316839"}, {"quantity": "α", "value": 63.75, "conditions": "at 173 K", "source": "Sun et al., Inorganic Chemistry, 2010; COD 4316839"}, {"quantity": "β", "value": 76.59, "conditions": "at 173 K", "source": "Sun et al., Inorganic Chemistry, 2010; COD 4316839"}, {"quantity": "γ", "value": 82.27, "conditions": "at 173 K", "source": "Sun et al., Inorganic Chemistry, 2010; COD 4316839"}], "calculated": {"the local density approximation": [{"method": "LDA", "program": "our DFT code", "values": {"volume": 14.29, "a": 7.399, "b": 7.71, "c": 7.989, "α": 63.91, "β": 77.98, "γ": 83.3}, "minus_measured": {"volume": -1.32, "a": 0.084, "b": -0.281, "c": -0.586, "α": 0.16, "β": 1.39, "γ": 1.03}, "volume_above_measured_percent": -8.4, "vCPU_hours": 0.75, "longest_run": "Our DFT code, LDA relaxation (28 atoms, 36 k-points, 11 steps): 65 s on 16 vCPUs (Intel Xeon)"}], "GGAs": [{"method": "AM05", "program": "VASP 6.6.1", "caution": "Some of these results are doubtful; see the notes after them.", "values": {"volume": 16.58}, "minus_measured": {"volume": 0.97}, "volume_above_measured_percent": 6.2}, {"method": "BLYP", "program": "our DFT code", "caution": "Some of these results are doubtful; see the notes after them.", "values": {"volume": 19.47, "a": 7.789, "b": 9.141, "c": 8.539, "α": 65.21, "β": 81.16, "γ": 88.1}, "minus_measured": {"volume": 3.86, "a": 0.474, "b": 1.15, "c": -0.036, "α": 1.46, "β": 4.57, "γ": 5.83}, "volume_above_measured_percent": 24.7, "vCPU_hours": 0.78, "longest_run": "Our DFT code, BLYP relaxation (28 atoms, 80 k-points, 2 steps): 56 s on 16 vCPUs (Intel Xeon)"}, {"method": "PBE", "program": "VASP 6.6.1", "caution": "Some of these results are doubtful; see the notes after them.", "values": {"volume": 17.63, "a": 7.488, "b": 8.911, "c": 8.198, "α": 65.83, "β": 81.86, "γ": 88.71}, "minus_measured": {"volume": 2.02, "a": 0.173, "b": 0.92, "c": -0.377, "α": 2.08, "β": 5.27, "γ": 6.44}, "volume_above_measured_percent": 13.0}, {"method": "PBE", "program": "our DFT code", "caution": "Some of these results are doubtful; see the notes after them.", "values": {"volume": 17.61, "a": 7.481, "b": 8.917, "c": 8.182, "α": 65.93, "β": 82.04, "γ": 88.85}, "minus_measured": {"volume": 2.0, "a": 0.166, "b": 0.926, "c": -0.393, "α": 2.18, "β": 5.45, "γ": 6.58}, "volume_above_measured_percent": 12.9, "vCPU_hours": 0.88, "longest_run": "Our DFT code, PBE relaxation (28 atoms, 3×3×3 k-mesh, 14 steps): 77 s on 16 vCPUs (Intel Xeon)"}, {"method": "PBEsol", "program": "our DFT code", "caution": "Some of these results are doubtful; see the notes after them.", "values": {"volume": 15.8}, "minus_measured": {"volume": 0.19}, "volume_above_measured_percent": 1.2, "vCPU_hours": 1.0, "longest_run": "Our DFT code, PBEsol relaxation (28 atoms, 3×3×3 k-mesh, 21 steps): 1.9 min on 16 vCPUs (Intel Xeon)"}, {"method": "PBEsol", "program": "VASP 6.6.1", "caution": "Some of these results are doubtful; see the notes after them.", "values": {"volume": 15.8}, "minus_measured": {"volume": 0.19}, "volume_above_measured_percent": 1.2}, {"method": "revPBE", "program": "our DFT code", "caution": "Some of these results are doubtful; see the notes after them.", "values": {"volume": 20.28, "a": 7.852, "b": 9.373, "c": 8.723, "α": 63.92, "β": 80.19, "γ": 87.86}, "minus_measured": {"volume": 4.67, "a": 0.537, "b": 1.382, "c": 0.148, "α": 0.17, "β": 3.6, "γ": 5.59}, "volume_above_measured_percent": 29.9, "vCPU_hours": 0.58, "longest_run": "Our DFT code, revPBE single point with band energies (28 atoms, 3×3×3 k-mesh, bands at 107 k-points): 30 s on 16 vCPUs (Intel Xeon)"}, {"method": "RPBE", "program": "our DFT code", "caution": "Some of these results are doubtful; see the notes after them.", "values": {"volume": 21.08, "a": 7.977, "b": 9.388, "c": 8.974, "α": 63.15, "β": 80.05, "γ": 87.48}, "minus_measured": {"volume": 5.47, "a": 0.662, "b": 1.397, "c": 0.399, "α": -0.6, "β": 3.46, "γ": 5.21}, "volume_above_measured_percent": 35.0, "vCPU_hours": 0.61, "longest_run": "Our DFT code, RPBE relaxation (28 atoms, 3×3×3 k-mesh, 14 steps): 46 s on 16 vCPUs (AMD EPYC)"}], "GGAs with dispersion forces": [{"method": "BEEF-vdW", "program": "VASP 6.6.1", "values": {"volume": 17.59, "a": 7.474, "b": 8.533, "c": 8.914, "α": 62.95, "β": 76.67, "γ": 82.86}, "minus_measured": {"volume": 1.98, "a": 0.159, "b": 0.542, "c": 0.339, "α": -0.8, "β": 0.08, "γ": 0.59}, "volume_above_measured_percent": 12.7}, {"method": "optB86b-vdW", "program": "VASP 6.6.1", "values": {"volume": 15.27, "a": 7.145, "b": 8.097, "c": 8.504, "α": 63.59, "β": 76.03, "γ": 82.53}, "minus_measured": {"volume": -0.34, "a": -0.17, "b": 0.106, "c": -0.071, "α": -0.16, "β": -0.56, "γ": 0.26}, "volume_above_measured_percent": -2.2}, {"method": "optB88-vdW", "program": "VASP 6.6.1", "values": {"volume": 15.56, "a": 7.237, "b": 8.063, "c": 8.595, "α": 63.45, "β": 76.29, "γ": 82.57}, "minus_measured": {"volume": -0.05, "a": -0.078, "b": 0.072, "c": 0.02, "α": -0.3, "β": -0.3, "γ": 0.3}, "volume_above_measured_percent": -0.3}, {"method": "PBE+D3", "program": "our DFT code", "values": {"volume": 15.57, "a": 6.953, "b": 8.302, "c": 8.793, "α": 63.23, "β": 74.21, "γ": 81.67}, "minus_measured": {"volume": -0.04, "a": -0.362, "b": 0.311, "c": 0.218, "α": -0.52, "β": -2.38, "γ": -0.6}, "volume_above_measured_percent": -0.2, "vCPU_hours": 0.7, "longest_run": "Our DFT code, PBE+D3 single point with band energies (28 atoms, 36 k-points, bands at 92 k-points): 42 s on 16 vCPUs (Intel Xeon)"}, {"method": "rev-vdW-DF2", "program": "VASP 6.6.1", "values": {"volume": 15.39, "a": 7.237, "b": 8.039, "c": 8.523, "α": 63.4, "β": 76.53, "γ": 82.71}, "minus_measured": {"volume": -0.22, "a": -0.078, "b": 0.048, "c": -0.052, "α": -0.35, "β": -0.06, "γ": 0.44}, "volume_above_measured_percent": -1.4}, {"method": "revPBE+D3", "program": "our DFT code", "values": {"volume": 15.64, "a": 7.191, "b": 8.093, "c": 8.677, "α": 63.47, "β": 75.86, "γ": 82.11}, "minus_measured": {"volume": 0.03, "a": -0.124, "b": 0.102, "c": 0.102, "α": -0.28, "β": -0.73, "γ": -0.16}, "volume_above_measured_percent": 0.2, "vCPU_hours": 0.34, "longest_run": "Our DFT code, revPBE+D3 single point with band energies (28 atoms, 36 k-points, bands at 117 k-points): 17 s on 16 vCPUs (AMD EPYC)"}, {"method": "rVV10", "program": "VASP 6.6.1", "values": {"volume": 15.81, "a": 7.31, "b": 8.038, "c": 8.652, "α": 63.77, "β": 76.15, "γ": 82.4}, "minus_measured": {"volume": 0.2, "a": -0.005, "b": 0.047, "c": 0.077, "α": 0.02, "β": -0.44, "γ": 0.13}, "volume_above_measured_percent": 1.3}, {"method": "vdW-DF-cx", "program": "VASP 6.6.1", "values": {"volume": 15.06, "a": 7.181, "b": 8.058, "c": 8.362, "α": 63.7, "β": 76.55, "γ": 82.79}, "minus_measured": {"volume": -0.55, "a": -0.134, "b": 0.067, "c": -0.213, "α": -0.05, "β": -0.04, "γ": 0.52}, "volume_above_measured_percent": -3.5}, {"method": "vdW-DF2", "program": "VASP 6.6.1", "values": {"volume": 17.33, "a": 7.594, "b": 8.217, "c": 8.953, "α": 63.46, "β": 76.28, "γ": 82.26}, "minus_measured": {"volume": 1.72, "a": 0.279, "b": 0.226, "c": 0.378, "α": -0.29, "β": -0.31, "γ": -0.01}, "volume_above_measured_percent": 11.1}, {"method": "vdW-DF3-opt2", "program": "VASP 6.6.1", "values": {"volume": 15.17, "a": 7.205, "b": 7.986, "c": 8.49, "α": 63.46, "β": 76.54, "γ": 82.72}, "minus_measured": {"volume": -0.44, "a": -0.11, "b": -0.005, "c": -0.085, "α": -0.29, "β": -0.05, "γ": 0.45}, "volume_above_measured_percent": -2.8}], "meta-GGAs": [{"method": "LAK", "program": "VASP 6.6.1", "values": {"volume": 16.43, "a": 7.497, "b": 8.063, "c": 8.748, "α": 63.43, "β": 76.66, "γ": 82.6}, "minus_measured": {"volume": 0.82, "a": 0.182, "b": 0.072, "c": 0.173, "α": -0.32, "β": 0.07, "γ": 0.33}, "volume_above_measured_percent": 5.3}, {"method": "MS2", "program": "VASP 6.6.1", "values": {"volume": 15.7, "a": 7.258, "b": 8.282, "c": 8.425, "α": 63.19, "β": 76.54, "γ": 82.98}, "minus_measured": {"volume": 0.09, "a": -0.057, "b": 0.291, "c": -0.15, "α": -0.56, "β": -0.05, "γ": 0.71}, "volume_above_measured_percent": 0.6}, {"method": "revTPSS", "program": "VASP 6.6.1", "caution": "Some of these results are doubtful; see the notes after them.", "values": {"volume": 16.46}, "minus_measured": {"volume": 0.85}, "volume_above_measured_percent": 5.5}, {"method": "r²SCAN", "program": "our DFT code", "values": {"volume": 15.76, "a": 7.385, "b": 8.078, "c": 8.519, "α": 63.18, "β": 76.7, "γ": 82.74}, "minus_measured": {"volume": 0.15, "a": 0.07, "b": 0.087, "c": -0.056, "α": -0.57, "β": 0.11, "γ": 0.47}, "volume_above_measured_percent": 1.0, "vCPU_hours": 0.57, "longest_run": "Our DFT code, r²SCAN single point with band energies (28 atoms, 3×3×3 k-mesh, bands at 52 k-points): 41 s on 16 vCPUs (Intel Xeon)"}, {"method": "r²SCAN", "program": "VASP 6.6.1", "values": {"volume": 15.7, "a": 7.341, "b": 8.085, "c": 8.552, "α": 63, "β": 76.5, "γ": 82.6}, "minus_measured": {"volume": 0.09, "a": 0.026, "b": 0.094, "c": -0.023, "α": -0.75, "β": -0.09, "γ": 0.33}, "volume_above_measured_percent": 0.6}, {"method": "r²SCAN+D3", "program": "our DFT code", "values": {"volume": 15.25, "a": 7.21, "b": 7.99, "c": 8.564, "α": 63.13, "β": 76.12, "γ": 82.28}, "minus_measured": {"volume": -0.36, "a": -0.105, "b": -0.001, "c": -0.011, "α": -0.62, "β": -0.47, "γ": 0.01}, "volume_above_measured_percent": -2.3, "vCPU_hours": 0.46, "longest_run": "Our DFT code, r²SCAN+D3 single point with band energies (28 atoms, 36 k-points, bands at 118 k-points): 22 s on 16 vCPUs (AMD EPYC)"}, {"method": "r²SCAN+D4", "program": "our DFT code", "values": {"volume": 15.27, "a": 7.224, "b": 7.992, "c": 8.551, "α": 63.14, "β": 76.23, "γ": 82.35}, "minus_measured": {"volume": -0.34, "a": -0.091, "b": 0.001, "c": -0.024, "α": -0.61, "β": -0.36, "γ": 0.08}, "volume_above_measured_percent": -2.1, "vCPU_hours": 0.45, "longest_run": "Our DFT code, r²SCAN+D4 relaxation (28 atoms, 3×3×3 k-mesh, 11 steps): 24 s on 16 vCPUs (AMD EPYC)"}, {"method": "r²SCAN+rVV10", "program": "our DFT code", "values": {"volume": 15.03, "a": 7.157, "b": 7.958, "c": 8.523, "α": 63.34, "β": 76.09, "γ": 82.31}, "minus_measured": {"volume": -0.58, "a": -0.158, "b": -0.033, "c": -0.052, "α": -0.41, "β": -0.5, "γ": 0.04}, "volume_above_measured_percent": -3.7, "vCPU_hours": 0.63, "longest_run": "Our DFT code, r²SCAN+rVV10 single point with band energies (28 atoms, 36 k-points, bands at 52 k-points): 42 s on 16 vCPUs (Intel Xeon)"}, {"method": "SCAN", "program": "VASP 6.6.1", "values": {"volume": 15.49, "a": 7.306, "b": 8.071, "c": 8.467, "α": 63.28, "β": 76.59, "γ": 82.71}, "minus_measured": {"volume": -0.12, "a": -0.009, "b": 0.08, "c": -0.108, "α": -0.47, "β": 0.0, "γ": 0.44}, "volume_above_measured_percent": -0.8}], "hybrid functionals": [{"method": "B3LYP", "program": "our DFT code", "caution": "Some of these results are doubtful; see the notes after them.", "values": {"volume": 18.31, "a": 7.71, "b": 8.814, "c": 8.437, "α": 65.02, "β": 80.63, "γ": 87.03}, "minus_measured": {"volume": 2.7, "a": 0.395, "b": 0.823, "c": -0.138, "α": 1.27, "β": 4.04, "γ": 4.76}, "volume_above_measured_percent": 17.3, "vCPU_hours": 2.1, "longest_run": "Our DFT code, B3LYP relaxation (28 atoms, 12 k-points, 14 steps): 3.0 min on 16 vCPUs (AMD EPYC)"}, {"method": "HSE06", "program": "our DFT code", "caution": "Some of these results are doubtful; see the notes after them.", "values": {"volume": 16.77, "a": 7.581, "b": 8.373, "c": 8.429, "α": 63.76, "β": 78.23, "γ": 83.7}, "minus_measured": {"volume": 1.16, "a": 0.266, "b": 0.382, "c": -0.146, "α": 0.01, "β": 1.64, "γ": 1.43}, "volume_above_measured_percent": 7.5, "vCPU_hours": 1.6, "longest_run": "Our DFT code, HSE06 relaxation (28 atoms, 12 k-points, 13 steps): 2.1 min on 16 vCPUs (AMD EPYC)"}, {"method": "HSE06", "program": "VASP 6.6.1", "caution": "Some of these results are doubtful; see the notes after them.", "values": {"volume": 16.95, "a": 7.565, "b": 8.492, "c": 8.326, "α": 64.49, "β": 79.43, "γ": 85.12}, "minus_measured": {"volume": 1.34, "a": 0.25, "b": 0.501, "c": -0.249, "α": 0.74, "β": 2.84, "γ": 2.85}, "volume_above_measured_percent": 8.6}, {"method": "HSE06+D3", "program": "our DFT code", "values": {"volume": 15.14, "a": 7.149, "b": 7.985, "c": 8.599, "α": 62.86, "β": 76.21, "γ": 82.14}, "minus_measured": {"volume": -0.47, "a": -0.166, "b": -0.006, "c": 0.024, "α": -0.89, "β": -0.38, "γ": -0.13}, "volume_above_measured_percent": -3.0, "vCPU_hours": 1.8, "longest_run": "Our DFT code, HSE06+D3 relaxation (28 atoms, 12 k-points, 10 steps): 2.4 min on 16 vCPUs (AMD EPYC)"}, {"method": "HSEsol", "program": "our DFT code", "values": {"volume": 15.42, "a": 7.441, "b": 8.04, "c": 8.248, "α": 63.66, "β": 77.73, "γ": 82.91}, "minus_measured": {"volume": -0.19, "a": 0.126, "b": 0.049, "c": -0.327, "α": -0.09, "β": 1.14, "γ": 0.64}, "volume_above_measured_percent": -1.2, "vCPU_hours": 10, "longest_run": "Our DFT code, HSEsol relaxation (28 atoms, 12 k-points, 13 steps): 29 min on 16 vCPUs (AMD EPYC)"}, {"method": "PBE0", "program": "our DFT code", "values": {"volume": 16.7, "a": 7.577, "b": 8.346, "c": 8.422, "α": 63.82, "β": 78.13, "γ": 83.54}, "minus_measured": {"volume": 1.09, "a": 0.262, "b": 0.355, "c": -0.153, "α": 0.07, "β": 1.54, "γ": 1.27}, "volume_above_measured_percent": 7.0, "vCPU_hours": 1.5, "longest_run": "Our DFT code, PBE0 relaxation (28 atoms, 12 k-points, 12 steps): 2.3 min on 16 vCPUs (AMD EPYC)"}, {"method": "r²SCAN0", "program": "our DFT code", "values": {"volume": 15.7, "a": 7.411, "b": 8.03, "c": 8.495, "α": 63.18, "β": 77.09, "γ": 82.76}, "minus_measured": {"volume": 0.09, "a": 0.096, "b": 0.039, "c": -0.08, "α": -0.57, "β": 0.5, "γ": 0.49}, "volume_above_measured_percent": 0.6, "vCPU_hours": 1.9, "longest_run": "Our DFT code, r²SCAN0 relaxation (28 atoms, 12 k-points, 9 steps): 1.8 min on 16 vCPUs (AMD EPYC)"}, {"method": "r²SCANh", "program": "our DFT code", "values": {"volume": 15.71, "a": 7.39, "b": 8.05, "c": 8.515, "α": 63.13, "β": 76.91, "γ": 82.76}, "minus_measured": {"volume": 0.1, "a": 0.075, "b": 0.059, "c": -0.06, "α": -0.62, "β": 0.32, "γ": 0.49}, "volume_above_measured_percent": 0.7, "vCPU_hours": 1.5, "longest_run": "Our DFT code, r²SCANh relaxation (28 atoms, 12 k-points, 9 steps): 2.5 min on 16 vCPUs (AMD EPYC)"}]}, "without_a_value": [{"methods": ["r²SCAN in ABINIT"]}, {"methods": ["r²SCAN-L in VASP"], "why": "Our set-up doesn't run it."}, {"methods": ["OFR2 in VASP"], "why": "Our set-up doesn't run it."}], "notes_on_the_results": {"notes_on_several_methods": [{"methods": ["AM05", "BLYP", "PBE", "PBEsol", "revPBE", "RPBE", "revTPSS", "B3LYP", "HSE06"], "note": "Its relaxation moved far from the starting structure, so its bonding may differ from the real crystal's."}]}}